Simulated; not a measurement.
{"formula": "MnPS3", "space_group": "C2/m", "property": "magnetic order and moments", "units": {"spin moment of Mn": "μB"}, "notes": ["A real order can be non-collinear, or repeat over a longer distance than any of the few arrangements that are calculated.", "An ordered moment that is measured by neutrons includes the orbital part, and in an antiferromagnet is lowered by zero-point fluctuations of the spins, while a calculated one is the spin within a sphere.", "An atom's calculated moment is the spin within a sphere whose radius is about 0.4 of its shortest bond. That isn't what is measured: in an ionic crystal it leaves out part of the ion's spin, a tenth in one test. So no difference from a measured moment is worked out.", "A calculated order is given here only by its sort, so an antiferromagnetic one may have another pattern than the measured one.", "A ground state's magnetic order is among collinear orders.", "A ground state's spin moment of Mn is of the spin within an atomic sphere.", "A hybrid's magnetic order is among a few collinear orders from r²SCAN's search.", "The starting structure is a calculated one from the Materials Project, with 10 atoms in the primitive cell.", "The ground states with a U are in PBE+U (U = 3.9 eV on Mn).", "Each ground state has the lowest of a few collinear magnetic orders, which needn't be the real crystal's.", "A method without structure_from relaxed the crystal itself. Its time sums all of its runs on this crystal, with any search of magnetic orders. A method with structure_from starts from that ground state, whose runs its time leaves out, and so does one with relaxed_again_from, which then relaxes the crystal by its own method. Runs on elements and free atoms, which many crystals share, are mostly left out too. Machines differ, so like runs' times can differ severalfold. K-points are counted before symmetry."], "caution": "Some of these results are doubtful; see the notes after them.", "measured": [{"quantity": "magnetic order", "value": "antiferromagnetic", "conditions": "collinear, with each moment antiparallel to its three nearest neighbours, at low temperature", "source": "quoted by Wildes et al., arXiv:2010.02898, 2020"}, {"quantity": "ordered moment of Mn", "value": 4.43, "conditions": "by neutron diffraction", "source": "quoted by Bougamha et al., arXiv:2112.02616, 2021"}], "calculated": {"the local density approximation": [{"method": "LDA", "program": "our DFT code", "caution": "Some of these results are doubtful; see the notes after them.", "values": {"magnetic order": "none", "spin moment of Mn": 0.0}, "vCPU_hours": 4.8, "longest_run": "Our DFT code, LDA relaxation (20 atoms, 120 k-points, spin-polarised, 12 steps): 1.7 min on 16 vCPUs (AMD EPYC)", "notes_on_the_results": {"notes": ["Magnetism: no moments. But a rougher run with a net moment of 1 μB held in the primitive cell lay 9.2 meV per atom lower, so a state with moments probably lies lower."]}}], "GGAs": [{"method": "AM05", "program": "VASP 6.6.1", "qualified_as": {"magnetic order": "its energy against the other sort of order wasn't established"}, "caution": "Some of these results are doubtful; see the notes after them.", "values": {"magnetic order": "antiferromagnetic", "spin moment of Mn": 4.08}}, {"method": "BLYP", "program": "our DFT code", "caution": "Some of these results are doubtful; see the notes after them.", "values": {"magnetic order": "antiferromagnetic", "spin moment of Mn": 4.24}, "vCPU_hours": 2.0, "longest_run": "Our DFT code, BLYP relaxation (10 atoms, 180 k-points, spin-polarised, 27 steps): 1.9 min on 16 vCPUs (Intel Xeon)"}, {"method": "PBE", "program": "VASP 6.6.1", "values": {"magnetic order": "antiferromagnetic", "spin moment of Mn": 4.18}}, {"method": "PBE", "program": "our DFT code", "values": {"magnetic order": "antiferromagnetic", "spin moment of Mn": 4.18}, "vCPU_hours": 1.0, "longest_run": "Our DFT code, PBE relaxation (10 atoms, 48 k-points, spin-polarised, 11 steps): 66 s on 4 vCPUs (Intel Xeon)"}, {"method": "PBEsol", "program": "our DFT code", "values": {"magnetic order": "antiferromagnetic", "spin moment of Mn": 4.05}, "vCPU_hours": 1.3, "longest_run": "Our DFT code, PBEsol single point with band energies (10 atoms, 200 k-points, bands at 20 k-points, spin-polarised): 50 s on 4 vCPUs (Intel Xeon)"}, {"method": "PBEsol", "program": "VASP 6.6.1", "values": {"magnetic order": "antiferromagnetic", "spin moment of Mn": 4.06}}, {"method": "revPBE", "program": "our DFT code", "caution": "Some of these results are doubtful; see the notes after them.", "values": {"magnetic order": "antiferromagnetic", "spin moment of Mn": 4.26}, "vCPU_hours": 0.94, "longest_run": "Our DFT code, revPBE relaxation (10 atoms, 30 k-points, spin-polarised, 17 steps): 82 s on 4 vCPUs (Intel Xeon)"}, {"method": "RPBE", "program": "our DFT code", "caution": "Some of these results are doubtful; see the notes after them.", "values": {"magnetic order": "antiferromagnetic", "spin moment of Mn": 4.28}, "vCPU_hours": 0.96, "longest_run": "Our DFT code, RPBE single point (10 atoms, 144 k-points, spin-polarised): 33 s on 4 vCPUs (Intel Xeon)"}], "GGAs with dispersion forces": [{"method": "BEEF-vdW", "program": "VASP 6.6.1", "values": {"magnetic order": "antiferromagnetic", "spin moment of Mn": 4.31}}, {"method": "optB86b-vdW", "program": "VASP 6.6.1", "values": {"magnetic order": "antiferromagnetic", "spin moment of Mn": 4.14}}, {"method": "optB88-vdW", "program": "VASP 6.6.1", "values": {"magnetic order": "antiferromagnetic", "spin moment of Mn": 4.16}}, {"method": "PBE+D3", "program": "our DFT code", "caution": "Some of these results are doubtful; see the notes after them.", "values": {"magnetic order": "antiferromagnetic", "spin moment of Mn": 4.1}, "vCPU_hours": 1.2, "longest_run": "Our DFT code, PBE+D3 single point with band energies (10 atoms, 200 k-points, bands at 216 k-points, spin-polarised): 61 s on 16 vCPUs (AMD EPYC)"}, {"method": "rev-vdW-DF2", "program": "VASP 6.6.1", "values": {"magnetic order": "antiferromagnetic", "spin moment of Mn": 4.13}}, {"method": "revPBE+D3", "program": "our DFT code", "caution": "Some of these results are doubtful; see the notes after them.", "values": {"magnetic order": "antiferromagnetic", "spin moment of Mn": 4.09}, "vCPU_hours": 1.3, "longest_run": "Our DFT code, revPBE+D3 single point with band energies (10 atoms, 245 k-points, bands at 10 k-points, spin-polarised): 36 s on 4 vCPUs (Intel Xeon)"}, {"method": "rVV10", "program": "VASP 6.6.1", "values": {"magnetic order": "antiferromagnetic", "spin moment of Mn": 4.15}}, {"method": "vdW-DF-cx", "program": "VASP 6.6.1", "values": {"magnetic order": "antiferromagnetic", "spin moment of Mn": 4.12}}, {"method": "vdW-DF2", "program": "VASP 6.6.1", "values": {"magnetic order": "antiferromagnetic", "spin moment of Mn": 4.25}}, {"method": "vdW-DF3-opt2", "program": "VASP 6.6.1", "values": {"magnetic order": "antiferromagnetic", "spin moment of Mn": 4.11}}], "meta-GGAs": [{"method": "LAK", "program": "VASP 6.6.1", "values": {"magnetic order": "antiferromagnetic", "spin moment of Mn": 4.42}}, {"method": "MS2", "program": "VASP 6.6.1", "caution": "Some of these results are doubtful; see the notes after them.", "values": {"magnetic order": "antiferromagnetic", "spin moment of Mn": 4.32}, "notes_on_the_results": {"notes": ["The order that is lowest in the list has no final run to set against this one, so the pattern of the opposed spins is in doubt."]}}, {"method": "OFR2", "program": "VASP 6.6.1", "values": {"magnetic order": "antiferromagnetic", "spin moment of Mn": 4.2}}, {"method": "revTPSS", "program": "VASP 6.6.1", "caution": "Some of these results are doubtful; see the notes after them.", "values": {"magnetic order": "antiferromagnetic", "spin moment of Mn": 4.23}, "notes_on_the_results": {"notes": ["The order that is lowest in the list has no final run to set against this one, so the pattern of the opposed spins is in doubt."]}}, {"method": "r²SCAN", "program": "our DFT code", "values": {"magnetic order": "antiferromagnetic", "spin moment of Mn": 4.36}, "vCPU_hours": 0.93, "longest_run": "Our DFT code, r²SCAN relaxation (10 atoms, 80 k-points, spin-polarised, 9 steps): 66 s on 16 vCPUs (AMD EPYC)"}, {"method": "r²SCAN", "program": "VASP 6.6.1", "values": {"magnetic order": "antiferromagnetic", "spin moment of Mn": 4.36}}, {"method": "r²SCAN", "program": "ABINIT 10.8.3", "values": {"magnetic order": "antiferromagnetic", "spin moment of Mn": 4.36}}, {"method": "r²SCAN+D3", "program": "our DFT code", "caution": "Some of these results are doubtful; see the notes after them.", "values": {"magnetic order": "antiferromagnetic", "spin moment of Mn": 4.33}, "vCPU_hours": 0.89, "longest_run": "Our DFT code, r²SCAN+D3 relaxation (10 atoms, 180 k-points, spin-polarised, 2 steps): 26 s on 16 vCPUs (AMD EPYC)"}, {"method": "r²SCAN+D4", "program": "our DFT code", "values": {"magnetic order": "antiferromagnetic", "spin moment of Mn": 4.34}, "vCPU_hours": 0.88, "longest_run": "Our DFT code, r²SCAN+D4 single point with band energies (10 atoms, 180 k-points, bands at 20 k-points, spin-polarised): 29 s on 16 vCPUs (Intel Xeon)"}, {"method": "r²SCAN+rVV10", "program": "our DFT code", "values": {"magnetic order": "antiferromagnetic", "spin moment of Mn": 4.33}, "vCPU_hours": 0.9, "longest_run": "Our DFT code, r²SCAN+rVV10 single point with band energies (10 atoms, 180 k-points, bands at 119 k-points, spin-polarised): 23 s on 16 vCPUs (Intel Xeon)"}, {"method": "SCAN", "program": "VASP 6.6.1", "caution": "Some of these results are doubtful; see the notes after them.", "values": {"magnetic order": "antiferromagnetic", "spin moment of Mn": 4.34}, "notes_on_the_results": {"notes": ["The order that is lowest in the list has no final run to set against this one, so the pattern of the opposed spins is in doubt."]}}], "functionals with a Hubbard U": [{"method": "PBE+U", "program": "our DFT code", "values": {"magnetic order": "antiferromagnetic", "spin moment of Mn": 4.48}, "vCPU_hours": 0.86, "longest_run": "Our DFT code, PBE+U relaxation (10 atoms, 48 k-points, spin-polarised, 12 steps): 76 s on 4 vCPUs (Intel Xeon)"}, {"method": "PBEsol with its own U and V", "program": "our DFT code", "structure_from": "r²SCAN+rVV10", "calculation": "linear response for U and V", "magnetic_order_of_its_ground_state": "antiferromagnetic", "values": {"spin moment of Mn": 4.47}, "vCPU_hours": 0.89, "longest_run": "Our DFT code, PBEsol+U+V self-consistent Hubbard parameters by DFPT with ground states and bands (10 atoms, 2×2×2 k-mesh, 8-point q-mesh, spin-polarised): 3.3 min on 16 vCPUs (Intel Xeon)"}, {"method": "r²SCAN with its own U and V", "program": "our DFT code", "structure_from": "r²SCAN+rVV10", "calculation": "linear response for U and V in r²SCAN", "magnetic_order_of_its_ground_state": "antiferromagnetic", "values": {"spin moment of Mn": 4.53}, "vCPU_hours": 4.1, "longest_run": "Our DFT code, r²SCAN+U+V self-consistent Hubbard parameters by finite-difference linear response in the cell and a supercell, with ground states and bands (80 atoms, 1 k-point, spin-polarised): 7.7 min on 32 vCPUs (Intel Xeon)"}], "hybrid functionals": [{"method": "B3LYP", "program": "our DFT code", "caution": "Some of these results are doubtful; see the notes after them.", "values": {"magnetic order": "antiferromagnetic", "spin moment of Mn": 4.46}, "vCPU_hours": 4.0, "longest_run": "Our DFT code, B3LYP relaxation (10 atoms, 3×3×3 k-mesh, spin-polarised, 22 steps): 3.2 min on 16 vCPUs (AMD EPYC)"}, {"method": "HSE06", "program": "our DFT code", "values": {"magnetic order": "antiferromagnetic", "spin moment of Mn": 4.46}, "vCPU_hours": 3.1, "longest_run": "Our DFT code, HSE06 relaxation (10 atoms, 3×3×3 k-mesh, spin-polarised, 10 steps): 2.2 min on 16 vCPUs (Intel Xeon)"}, {"method": "HSE06+D3", "program": "our DFT code", "caution": "Some of these results are doubtful; see the notes after them.", "values": {"magnetic order": "antiferromagnetic", "spin moment of Mn": 4.41}, "vCPU_hours": 2.3, "longest_run": "Our DFT code, r²SCAN+rVV10 single point with band energies (10 atoms, 200 k-points, bands at 119 k-points, spin-polarised): 54 s on 16 vCPUs (Intel Xeon)"}, {"method": "HSEsol", "program": "our DFT code", "values": {"magnetic order": "antiferromagnetic", "spin moment of Mn": 4.42}, "vCPU_hours": 4.4, "longest_run": "Our DFT code, HSEsol relaxation (10 atoms, 3×3×3 k-mesh, spin-polarised, 6 steps): 4.1 min on 16 vCPUs (AMD EPYC)"}, {"method": "PBE0", "program": "our DFT code", "values": {"magnetic order": "antiferromagnetic", "spin moment of Mn": 4.47}, "vCPU_hours": 3.6, "longest_run": "Our DFT code, PBE0 relaxation (10 atoms, 3×3×3 k-mesh, spin-polarised, 9 steps): 3.7 min on 16 vCPUs (Intel Xeon)"}, {"method": "r²SCAN0", "program": "our DFT code", "values": {"magnetic order": "antiferromagnetic", "spin moment of Mn": 4.52}, "vCPU_hours": 3.2, "longest_run": "Our DFT code, r²SCAN0 relaxation (10 atoms, 3×3×3 k-mesh, spin-polarised, 9 steps): 3.7 min on 16 vCPUs (Intel Xeon)"}, {"method": "r²SCANh", "program": "our DFT code", "values": {"magnetic order": "antiferromagnetic", "spin moment of Mn": 4.44}, "vCPU_hours": 2.2, "longest_run": "Our DFT code, r²SCAN relaxation (10 atoms, 80 k-points, spin-polarised, 9 steps): 66 s on 16 vCPUs (AMD EPYC)"}]}, "without_a_value": [{"methods": ["r²SCAN-L in VASP"], "why": "Our set-up doesn't run it."}], "notes_on_the_results": {"notes_on_several_methods": [{"methods": ["AM05", "BLYP", "revPBE", "RPBE", "revTPSS", "B3LYP"], "note": "Its relaxation moved far from the starting structure, so its bonding may differ from the real crystal's."}, {"methods": ["AM05", "BLYP", "revPBE", "RPBE", "B3LYP"], "note": "Its layers, chains or molecules are all but unbound in this functional, so its volume probably depends on where the relaxation stopped."}, {"methods": ["PBE+D3", "revPBE+D3", "r²SCAN+D3", "HSE06+D3"], "note": "D3's coefficients change steeply with this crystal's size, which may have given it a false cell, energy, modulus or magnetic order."}]}}